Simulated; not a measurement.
{"formula": "CdCr2O4", "space_group": "Fd-3m", "property": "cell", "units": {"volume": "Å³ per atom", "a": "Å"}, "notes": ["The measured volume is a single paper's, mostly at room temperature, and other papers' can differ from it by 1 or 2%.", "A calculated cell leaves out zero-point and thermal expansion, unless its method names them.", "The starting structure is a measured one from the Crystallography Open Database, with 14 atoms in the primitive cell.", "The ground states with a U are in r²SCAN+U (U = 1 eV on Cr) and PBE+U (U = 2.8 eV on Cr).", "Each ground state has the lowest of a few collinear magnetic orders, which needn't be the real crystal's.", "A method without structure_from relaxed the crystal itself. Its time sums all of its runs on this crystal, with any search of magnetic orders. A method with structure_from starts from that ground state, whose runs its time leaves out, and so does one with relaxed_again_from, which then relaxes the crystal by its own method. Runs on elements and free atoms, which many crystals share, are mostly left out too. Machines differ, so like runs' times can differ severalfold. K-points are counted before symmetry."], "measured": [{"quantity": "volume", "value": 11.34, "conditions": "at an unlisted temperature", "source": "Raccah et al., Journal of Applied Physics, 1966; COD 9012052"}, {"quantity": "a", "value": 8.596, "conditions": "at an unlisted temperature", "source": "Raccah et al., Journal of Applied Physics, 1966; COD 9012052"}], "calculated": {"the local density approximation": [{"method": "LDA", "program": "our DFT code", "values": {"volume": 10.79, "a": 8.455}, "minus_measured": {"volume": -0.55, "a": -0.141}, "volume_above_measured_percent": -4.8, "magnetic_order": "antiferromagnetic", "vCPU_hours": 1.2, "longest_run": "Our DFT code, LDA relaxation (28 atoms, 64 k-points, spin-polarised, 6 steps): 66 s on 16 vCPUs (AMD EPYC)"}], "GGAs": [{"method": "AM05", "program": "VASP 6.6.1", "values": {"volume": 11.22, "a": 8.564}, "minus_measured": {"volume": -0.12, "a": -0.032}, "volume_above_measured_percent": -1.1, "magnetic_order": "antiferromagnetic"}, {"method": "BLYP", "program": "our DFT code", "values": {"volume": 12.03, "a": 8.768}, "minus_measured": {"volume": 0.69, "a": 0.172}, "volume_above_measured_percent": 6.1, "magnetic_order": "antiferromagnetic", "vCPU_hours": 0.5, "longest_run": "Our DFT code, BLYP single point (28 atoms, 108 k-points, spin-polarised): 64 s on 4 vCPUs (Intel Xeon)"}, {"method": "PBE", "program": "our DFT code", "values": {"volume": 11.65, "a": 8.673}, "minus_measured": {"volume": 0.31, "a": 0.077}, "volume_above_measured_percent": 2.7, "magnetic_order": "antiferromagnetic", "vCPU_hours": 0.72, "longest_run": "Our DFT code, PBE single point (28 atoms, 108 k-points, spin-polarised): 84 s on 4 vCPUs (Intel Xeon)"}, {"method": "PBEsol", "program": "our DFT code", "values": {"volume": 11.18, "a": 8.554}, "minus_measured": {"volume": -0.16, "a": -0.042}, "volume_above_measured_percent": -1.4, "magnetic_order": "antiferromagnetic", "vCPU_hours": 1.5, "longest_run": "Our DFT code, PBEsol single point with band energies (28 atoms, 108 k-points, bands at 64 k-points, spin-polarised): 99 s on 16 vCPUs (Intel Xeon)"}, {"method": "revPBE", "program": "our DFT code", "values": {"volume": 11.91, "a": 8.737}, "minus_measured": {"volume": 0.57, "a": 0.141}, "volume_above_measured_percent": 5.0, "magnetic_order": "antiferromagnetic", "vCPU_hours": 0.8, "longest_run": "Our DFT code, revPBE single point (28 atoms, 108 k-points, spin-polarised): 1.8 min on 4 vCPUs (Intel Xeon)"}, {"method": "RPBE", "program": "our DFT code", "values": {"volume": 12.01, "a": 8.761}, "minus_measured": {"volume": 0.67, "a": 0.165}, "volume_above_measured_percent": 5.9, "magnetic_order": "antiferromagnetic", "vCPU_hours": 0.68, "longest_run": "Our DFT code, RPBE single point (28 atoms, 108 k-points, spin-polarised): 65 s on 4 vCPUs (Intel Xeon)"}], "GGAs with dispersion forces": [{"method": "BEEF-vdW", "program": "VASP 6.6.1", "values": {"volume": 11.87, "a": 8.728}, "minus_measured": {"volume": 0.53, "a": 0.132}, "volume_above_measured_percent": 4.7, "magnetic_order": "antiferromagnetic"}, {"method": "optB86b-vdW", "program": "VASP 6.6.1", "values": {"volume": 11.41, "a": 8.612}, "minus_measured": {"volume": 0.07, "a": 0.016}, "volume_above_measured_percent": 0.6, "magnetic_order": "antiferromagnetic"}, {"method": "optB88-vdW", "program": "VASP 6.6.1", "values": {"volume": 11.53, "a": 8.643}, "minus_measured": {"volume": 0.19, "a": 0.047}, "volume_above_measured_percent": 1.7, "magnetic_order": "antiferromagnetic"}, {"method": "PBE+D3", "program": "our DFT code", "values": {"volume": 11.44, "a": 8.62}, "minus_measured": {"volume": 0.1, "a": 0.024}, "volume_above_measured_percent": 0.8, "magnetic_order": "antiferromagnetic", "vCPU_hours": 0.68, "longest_run": "Our DFT code, PBE+D3 single point (28 atoms, 108 k-points, spin-polarised): 83 s on 4 vCPUs (Intel Xeon)"}, {"method": "rev-vdW-DF2", "program": "VASP 6.6.1", "values": {"volume": 11.43, "a": 8.617}, "minus_measured": {"volume": 0.09, "a": 0.021}, "volume_above_measured_percent": 0.8, "magnetic_order": "antiferromagnetic"}, {"method": "revPBE+D3", "program": "our DFT code", "values": {"volume": 11.48, "a": 8.631}, "minus_measured": {"volume": 0.14, "a": 0.035}, "volume_above_measured_percent": 1.2, "magnetic_order": "antiferromagnetic", "vCPU_hours": 0.78, "longest_run": "Our DFT code, revPBE+D3 single point (28 atoms, 108 k-points, spin-polarised): 66 s on 4 vCPUs (AMD EPYC)"}, {"method": "rVV10", "program": "VASP 6.6.1", "values": {"volume": 11.77, "a": 8.704}, "minus_measured": {"volume": 0.43, "a": 0.108}, "volume_above_measured_percent": 3.8, "magnetic_order": "antiferromagnetic"}, {"method": "vdW-DF-cx", "program": "VASP 6.6.1", "values": {"volume": 11.29, "a": 8.582}, "minus_measured": {"volume": -0.05, "a": -0.014}, "volume_above_measured_percent": -0.5, "magnetic_order": "antiferromagnetic"}, {"method": "vdW-DF2", "program": "VASP 6.6.1", "values": {"volume": 12.29, "a": 8.829}, "minus_measured": {"volume": 0.95, "a": 0.233}, "volume_above_measured_percent": 8.3, "magnetic_order": "antiferromagnetic"}, {"method": "vdW-DF3-opt2", "program": "VASP 6.6.1", "values": {"volume": 11.38, "a": 8.605}, "minus_measured": {"volume": 0.04, "a": 0.009}, "volume_above_measured_percent": 0.3, "magnetic_order": "antiferromagnetic"}], "meta-GGAs": [{"method": "LAK", "program": "VASP 6.6.1", "values": {"volume": 11.77, "a": 8.704}, "minus_measured": {"volume": 0.43, "a": 0.108}, "volume_above_measured_percent": 3.8, "magnetic_order": "ferromagnetic"}, {"method": "MS2", "program": "VASP 6.6.1", "values": {"volume": 11.37, "a": 8.602}, "minus_measured": {"volume": 0.03, "a": 0.006}, "volume_above_measured_percent": 0.2, "magnetic_order": "antiferromagnetic"}, {"method": "revTPSS", "program": "VASP 6.6.1", "values": {"volume": 11.46, "a": 8.625}, "minus_measured": {"volume": 0.12, "a": 0.029}, "volume_above_measured_percent": 1.0, "magnetic_order": "antiferromagnetic"}, {"method": "r²SCAN", "program": "our DFT code", "values": {"volume": 11.4, "a": 8.61}, "minus_measured": {"volume": 0.06, "a": 0.014}, "volume_above_measured_percent": 0.5, "magnetic_order": "antiferromagnetic", "vCPU_hours": 1.4, "longest_run": "Our DFT code, r²SCAN single point (28 atoms, 32 k-points, spin-polarised, light settings): 58 s on 4 vCPUs (Intel Xeon)"}, {"method": "r²SCAN+D3", "program": "our DFT code", "values": {"volume": 11.29, "a": 8.583}, "minus_measured": {"volume": -0.05, "a": -0.013}, "volume_above_measured_percent": -0.4, "magnetic_order": "antiferromagnetic", "vCPU_hours": 1.6, "longest_run": "Our DFT code, r²SCAN+D3 relaxation (28 atoms, 36 k-points, spin-polarised, 6 steps): 1.7 min on 16 vCPUs (AMD EPYC)"}, {"method": "r²SCAN+D4", "program": "our DFT code", "values": {"volume": 11.29, "a": 8.582}, "minus_measured": {"volume": -0.05, "a": -0.014}, "volume_above_measured_percent": -0.5, "magnetic_order": "antiferromagnetic", "vCPU_hours": 1.7, "longest_run": "Our DFT code, r²SCAN+D4 relaxation (28 atoms, 36 k-points, spin-polarised, 6 steps): 1.8 min on 16 vCPUs (Intel Xeon)"}, {"method": "r²SCAN+rVV10", "program": "our DFT code", "values": {"volume": 11.29, "a": 8.582}, "minus_measured": {"volume": -0.05, "a": -0.014}, "volume_above_measured_percent": -0.5, "magnetic_order": "antiferromagnetic", "vCPU_hours": 1.2, "longest_run": "Our DFT code, r²SCAN+rVV10 relaxation (14 atoms, 4×4×4 k-mesh, spin-polarised, 5 steps): 87 s on 4 vCPUs (Intel Xeon)"}, {"method": "SCAN", "program": "VASP 6.6.1", "values": {"volume": 11.33, "a": 8.592}, "minus_measured": {"volume": -0.01, "a": -0.004}, "volume_above_measured_percent": -0.1, "magnetic_order": "antiferromagnetic"}], "functionals with a Hubbard U": [{"method": "PBE+U", "program": "our DFT code", "values": {"volume": 11.83, "a": 8.718}, "minus_measured": {"volume": 0.49, "a": 0.122}, "volume_above_measured_percent": 4.3, "magnetic_order": "ferromagnetic", "vCPU_hours": 0.45, "longest_run": "Our DFT code, PBE+U single point (28 atoms, 108 k-points, spin-polarised): 2.1 min on 4 vCPUs (Intel Xeon)"}, {"method": "r²SCAN+U", "program": "our DFT code", "values": {"volume": 11.46, "a": 8.624}, "minus_measured": {"volume": 0.12, "a": 0.028}, "volume_above_measured_percent": 1.0, "magnetic_order": "ferromagnetic", "vCPU_hours": 1.2, "longest_run": "Our DFT code, r²SCAN+U relaxation (14 atoms, 4×4×4 k-mesh, spin-polarised, 5 steps): 72 s on 4 vCPUs (Intel Xeon)"}], "hybrid functionals": [{"method": "B3LYP", "program": "our DFT code", "values": {"volume": 11.67, "a": 8.679}, "minus_measured": {"volume": 0.33, "a": 0.083}, "volume_above_measured_percent": 2.9, "magnetic_order": "antiferromagnetic", "vCPU_hours": 10, "longest_run": "Our DFT code, B3LYP relaxation (28 atoms, 32 k-points, spin-polarised, 4 steps): 7.5 min on 32 vCPUs (Intel Xeon)"}, {"method": "HSE06", "program": "our DFT code", "values": {"volume": 11.35, "a": 8.598}, "minus_measured": {"volume": 0.01, "a": 0.002}, "volume_above_measured_percent": 0.1, "magnetic_order": "antiferromagnetic", "vCPU_hours": 9.6, "longest_run": "Our DFT code, HSE06 relaxation (28 atoms, 32 k-points, spin-polarised, 4 steps): 7.5 min on 32 vCPUs (Intel Xeon)"}, {"method": "HSE06+D3", "program": "our DFT code", "values": {"volume": 11.13, "a": 8.541}, "minus_measured": {"volume": -0.21, "a": -0.055}, "volume_above_measured_percent": -1.9, "magnetic_order": "antiferromagnetic", "vCPU_hours": 11, "longest_run": "Our DFT code, HSE06+D3 relaxation (28 atoms, 32 k-points, spin-polarised, 4 steps): 8.8 min on 32 vCPUs (Intel Xeon)"}, {"method": "HSEsol", "program": "our DFT code", "values": {"volume": 11.05, "a": 8.522}, "minus_measured": {"volume": -0.29, "a": -0.074}, "volume_above_measured_percent": -2.6, "magnetic_order": "antiferromagnetic", "vCPU_hours": 17, "longest_run": "Our DFT code, HSEsol relaxation (28 atoms, 32 k-points, spin-polarised, 5 steps): 17 min on 32 vCPUs (Intel Xeon)"}, {"method": "PBE0", "program": "our DFT code", "values": {"volume": 11.35, "a": 8.597}, "minus_measured": {"volume": 0.01, "a": 0.001}, "volume_above_measured_percent": 0.0, "magnetic_order": "antiferromagnetic", "vCPU_hours": 11, "longest_run": "Our DFT code, PBE0 relaxation (28 atoms, 32 k-points, spin-polarised, 4 steps): 9.7 min on 32 vCPUs (AMD EPYC)"}, {"method": "r²SCAN0", "program": "our DFT code", "values": {"volume": 11.23, "a": 8.567}, "minus_measured": {"volume": -0.11, "a": -0.029}, "volume_above_measured_percent": -1.0, "magnetic_order": "ferromagnetic, undecided", "vCPU_hours": 14, "longest_run": "Our DFT code, r²SCAN0 relaxation (28 atoms, 32 k-points, spin-polarised, 4 steps): 14 min on 32 vCPUs (Intel Xeon)"}, {"method": "r²SCANh", "program": "our DFT code", "values": {"volume": 11.32, "a": 8.591}, "minus_measured": {"volume": -0.02, "a": -0.005}, "volume_above_measured_percent": -0.2, "magnetic_order": "antiferromagnetic, undecided", "vCPU_hours": 8.7, "longest_run": "Our DFT code, r²SCANh relaxation (28 atoms, 32 k-points, spin-polarised, 4 steps): 7.0 min on 32 vCPUs (Intel Xeon)"}]}, "without_a_value": [{"methods": ["r²SCAN-L in VASP"], "why": "Our set-up doesn't run it."}, {"methods": ["OFR2 in VASP"], "why": "Our set-up doesn't run it."}]}